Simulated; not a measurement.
{"formula": "BiSeI", "space_group": "Pnma", "property": "cell", "units": {"volume": "Å³ per atom", "a": "Å", "b": "Å", "c": "Å"}, "notes": ["The measured volume is a single paper's, mostly at room temperature, and other papers' can differ from it by 1 or 2%.", "A calculated cell leaves out zero-point and thermal expansion, unless its method names them.", "The starting structure is a measured one from the Crystallography Open Database, with 12 atoms in the primitive cell.", "A method without structure_from relaxed the crystal itself. Its time sums all of its runs on this crystal, with any search of magnetic orders. A method with structure_from starts from that ground state, whose runs its time leaves out, and so does one with relaxed_again_from, which then relaxes the crystal by its own method. Runs on elements and free atoms, which many crystals share, are mostly left out too. Machines differ, so like runs' times can differ severalfold. K-points are counted before symmetry."], "caution": "Some of these results are doubtful; see the notes after them.", "measured": [{"quantity": "volume", "value": 32.35, "conditions": "at an unlisted temperature", "source": "Braun and DiSalvo, Acta Crystallographica C, 2000; COD 2010577"}, {"quantity": "a", "value": 8.697, "conditions": "at an unlisted temperature", "source": "Braun and DiSalvo, Acta Crystallographica C, 2000; COD 2010577"}, {"quantity": "b", "value": 4.221, "conditions": "at an unlisted temperature", "source": "Braun and DiSalvo, Acta Crystallographica C, 2000; COD 2010577"}, {"quantity": "c", "value": 10.574, "conditions": "at an unlisted temperature", "source": "Braun and DiSalvo, Acta Crystallographica C, 2000; COD 2010577"}], "calculated": {"the local density approximation": [{"method": "LDA", "program": "our DFT code", "values": {"volume": 30.51, "a": 8.508, "b": 4.154, "c": 10.358}, "minus_measured": {"volume": -1.84, "a": -0.189, "b": -0.067, "c": -0.216}, "volume_above_measured_percent": -5.7, "vCPU_hours": 0.22, "longest_run": "Our DFT code, LDA single point with band energies (12 atoms, 36 k-points, bands at 67 k-points): 50 s on 4 vCPUs (AMD EPYC)"}], "GGAs": [{"method": "AM05", "program": "VASP 6.6.1", "caution": "Some of these results are doubtful; see the notes after them.", "values": {"volume": 36.29, "a": 8.595, "b": 4.178, "c": 12.127}, "minus_measured": {"volume": 3.94, "a": -0.102, "b": -0.043, "c": 1.553}, "volume_above_measured_percent": 12.2}, {"method": "BLYP", "program": "our DFT code", "caution": "Some of these results are doubtful; see the notes after them.", "values": {"volume": 56.1}, "minus_measured": {"volume": 23.75}, "volume_above_measured_percent": 73.4, "vCPU_hours": 0.28, "longest_run": "Our DFT code, BLYP relaxation (12 atoms, 30 k-points, 16 steps): 2.4 min on 4 vCPUs (AMD EPYC)"}, {"method": "PBE", "program": "VASP 6.6.1", "caution": "Some of these results are doubtful; see the notes after them.", "values": {"volume": 37.88, "a": 8.825, "b": 4.253, "c": 12.113}, "minus_measured": {"volume": 5.53, "a": 0.128, "b": 0.032, "c": 1.539}, "volume_above_measured_percent": 17.1}, {"method": "PBE", "program": "our DFT code", "caution": "Some of these results are doubtful; see the notes after them.", "values": {"volume": 38.03, "a": 8.806, "b": 4.252, "c": 12.19}, "minus_measured": {"volume": 5.68, "a": 0.109, "b": 0.031, "c": 1.616}, "volume_above_measured_percent": 17.6, "vCPU_hours": 0.24, "longest_run": "Our DFT code, PBE relaxation (12 atoms, 30 k-points, 10 steps): 64 s on 4 vCPUs (AMD EPYC)"}, {"method": "PBEsol", "program": "our DFT code", "values": {"volume": 32.01, "a": 8.633, "b": 4.181, "c": 10.643}, "minus_measured": {"volume": -0.34, "a": -0.064, "b": -0.04, "c": 0.069}, "volume_above_measured_percent": -1.0, "vCPU_hours": 0.2, "longest_run": "Our DFT code, PBEsol single point with band energies (12 atoms, 36 k-points, bands at 68 k-points): 52 s on 4 vCPUs (AMD EPYC)"}, {"method": "PBEsol", "program": "VASP 6.6.1", "values": {"volume": 32.01, "a": 8.628, "b": 4.185, "c": 10.638}, "minus_measured": {"volume": -0.34, "a": -0.069, "b": -0.036, "c": 0.064}, "volume_above_measured_percent": -1.0}, {"method": "revPBE", "program": "our DFT code", "caution": "Some of these results are doubtful; see the notes after them.", "values": {"volume": 57.16, "a": 11.85, "b": 4.388, "c": 13.19}, "minus_measured": {"volume": 24.81, "a": 3.153, "b": 0.167, "c": 2.616}, "volume_above_measured_percent": 76.7, "vCPU_hours": 0.32, "longest_run": "Our DFT code, revPBE relaxation (12 atoms, 30 k-points, 17 steps): 77 s on 4 vCPUs (AMD EPYC)"}, {"method": "RPBE", "program": "our DFT code", "caution": "Some of these results are doubtful; see the notes after them.", "values": {"volume": 53.58, "a": 11.53, "b": 4.399, "c": 12.675}, "minus_measured": {"volume": 21.23, "a": 2.833, "b": 0.178, "c": 2.101}, "volume_above_measured_percent": 65.6, "vCPU_hours": 0.31, "longest_run": "Our DFT code, RPBE relaxation (12 atoms, 30 k-points, 18 steps): 80 s on 4 vCPUs (AMD EPYC)"}], "GGAs with dispersion forces": [{"method": "BEEF-vdW", "program": "VASP 6.6.1", "values": {"volume": 37.95, "a": 9.168, "b": 4.318, "c": 11.504}, "minus_measured": {"volume": 5.6, "a": 0.471, "b": 0.097, "c": 0.93}, "volume_above_measured_percent": 17.3}, {"method": "optB86b-vdW", "program": "VASP 6.6.1", "values": {"volume": 32.76, "a": 8.73, "b": 4.223, "c": 10.664}, "minus_measured": {"volume": 0.41, "a": 0.033, "b": 0.002, "c": 0.09}, "volume_above_measured_percent": 1.3}, {"method": "optB88-vdW", "program": "VASP 6.6.1", "values": {"volume": 33.81, "a": 8.821, "b": 4.258, "c": 10.801}, "minus_measured": {"volume": 1.46, "a": 0.124, "b": 0.037, "c": 0.227}, "volume_above_measured_percent": 4.5}, {"method": "PBE+D3", "program": "our DFT code", "values": {"volume": 31.95, "a": 8.665, "b": 4.204, "c": 10.523}, "minus_measured": {"volume": -0.4, "a": -0.032, "b": -0.017, "c": -0.051}, "volume_above_measured_percent": -1.2, "vCPU_hours": 0.24, "longest_run": "Our DFT code, PBE+D3 relaxation (12 atoms, 30 k-points, 9 steps): 52 s on 4 vCPUs (AMD EPYC)"}, {"method": "rev-vdW-DF2", "program": "VASP 6.6.1", "values": {"volume": 32.95, "a": 8.749, "b": 4.233, "c": 10.678}, "minus_measured": {"volume": 0.6, "a": 0.052, "b": 0.012, "c": 0.104}, "volume_above_measured_percent": 1.9}, {"method": "revPBE+D3", "program": "our DFT code", "values": {"volume": 30.93, "a": 8.571, "b": 4.189, "c": 10.339}, "minus_measured": {"volume": -1.42, "a": -0.126, "b": -0.032, "c": -0.235}, "volume_above_measured_percent": -4.4, "vCPU_hours": 0.19, "longest_run": "Our DFT code, revPBE+D3 relaxation (12 atoms, 30 k-points, 9 steps): 27 s on 4 vCPUs (AMD EPYC)"}, {"method": "rVV10", "program": "VASP 6.6.1", "values": {"volume": 34.26, "a": 8.844, "b": 4.295, "c": 10.822}, "minus_measured": {"volume": 1.91, "a": 0.147, "b": 0.074, "c": 0.248}, "volume_above_measured_percent": 5.9}, {"method": "vdW-DF-cx", "program": "VASP 6.6.1", "values": {"volume": 31.84, "a": 8.637, "b": 4.196, "c": 10.543}, "minus_measured": {"volume": -0.51, "a": -0.06, "b": -0.025, "c": -0.031}, "volume_above_measured_percent": -1.6}, {"method": "vdW-DF2", "program": "VASP 6.6.1", "values": {"volume": 38.79, "a": 9.283, "b": 4.427, "c": 11.329}, "minus_measured": {"volume": 6.44, "a": 0.586, "b": 0.206, "c": 0.755}, "volume_above_measured_percent": 19.9}, {"method": "vdW-DF3-opt2", "program": "VASP 6.6.1", "values": {"volume": 32.54, "a": 8.711, "b": 4.224, "c": 10.613}, "minus_measured": {"volume": 0.19, "a": 0.014, "b": 0.003, "c": 0.039}, "volume_above_measured_percent": 0.6}], "meta-GGAs": [{"method": "LAK", "program": "VASP 6.6.1", "values": {"volume": 37.24, "a": 9.202, "b": 4.362, "c": 11.132}, "minus_measured": {"volume": 4.89, "a": 0.505, "b": 0.141, "c": 0.558}, "volume_above_measured_percent": 15.1}, {"method": "MS2", "program": "VASP 6.6.1", "values": {"volume": 33.93, "a": 8.756, "b": 4.2, "c": 11.069}, "minus_measured": {"volume": 1.58, "a": 0.059, "b": -0.021, "c": 0.495}, "volume_above_measured_percent": 4.9}, {"method": "OFR2", "program": "VASP 6.6.1", "values": {"volume": 32.68, "a": 8.71, "b": 4.197, "c": 10.728}, "minus_measured": {"volume": 0.33, "a": 0.013, "b": -0.024, "c": 0.154}, "volume_above_measured_percent": 1.0}, {"method": "revTPSS", "program": "VASP 6.6.1", "values": {"volume": 33.13, "a": 8.721, "b": 4.211, "c": 10.824}, "minus_measured": {"volume": 0.78, "a": 0.024, "b": -0.01, "c": 0.25}, "volume_above_measured_percent": 2.4}, {"method": "r²SCAN", "program": "our DFT code", "values": {"volume": 35.09, "a": 8.969, "b": 4.256, "c": 11.03}, "minus_measured": {"volume": 2.74, "a": 0.272, "b": 0.035, "c": 0.456}, "volume_above_measured_percent": 8.5, "vCPU_hours": 0.36, "longest_run": "Our DFT code, r²SCAN single point with band energies (12 atoms, 24 k-points, bands at 27 k-points): 37 s on 4 vCPUs (AMD EPYC)"}, {"method": "r²SCAN", "program": "VASP 6.6.1", "values": {"volume": 35.1, "a": 8.956, "b": 4.256, "c": 11.05}, "minus_measured": {"volume": 2.75, "a": 0.259, "b": 0.035, "c": 0.476}, "volume_above_measured_percent": 8.5}, {"method": "r²SCAN", "program": "ABINIT 10.8.3", "values": {"volume": 35.07, "a": 8.954, "b": 4.257, "c": 11.043}, "minus_measured": {"volume": 2.72, "a": 0.257, "b": 0.036, "c": 0.469}, "volume_above_measured_percent": 8.4}, {"method": "r²SCAN+D3", "program": "our DFT code", "values": {"volume": 33.24, "a": 8.816, "b": 4.228, "c": 10.699}, "minus_measured": {"volume": 0.89, "a": 0.119, "b": 0.007, "c": 0.125}, "volume_above_measured_percent": 2.7, "vCPU_hours": 0.27, "longest_run": "Our DFT code, r²SCAN+D3 relaxation (12 atoms, 30 k-points, 9 steps): 45 s on 4 vCPUs (AMD EPYC)"}, {"method": "r²SCAN+D4", "program": "our DFT code", "values": {"volume": 33.67, "a": 8.858, "b": 4.237, "c": 10.764}, "minus_measured": {"volume": 1.32, "a": 0.161, "b": 0.016, "c": 0.19}, "volume_above_measured_percent": 4.1, "vCPU_hours": 0.4, "longest_run": "Our DFT code, r²SCAN+D4 relaxation (12 atoms, 30 k-points, 8 steps): 61 s on 4 vCPUs (AMD EPYC)"}, {"method": "r²SCAN+rVV10", "program": "our DFT code", "values": {"volume": 33.02, "a": 8.795, "b": 4.226, "c": 10.663}, "minus_measured": {"volume": 0.67, "a": 0.098, "b": 0.005, "c": 0.089}, "volume_above_measured_percent": 2.1, "vCPU_hours": 0.3, "longest_run": "Our DFT code, r²SCAN+rVV10 single point with band energies (12 atoms, 36 k-points, bands at 24 k-points): 37 s on 4 vCPUs (AMD EPYC)"}, {"method": "r²SCAN-L", "program": "VASP 6.6.1", "values": {"volume": 35.03, "a": 8.942, "b": 4.26, "c": 11.036}, "minus_measured": {"volume": 2.68, "a": 0.245, "b": 0.039, "c": 0.462}, "volume_above_measured_percent": 8.3}, {"method": "SCAN", "program": "VASP 6.6.1", "values": {"volume": 34.5, "a": 8.879, "b": 4.235, "c": 11.009}, "minus_measured": {"volume": 2.15, "a": 0.182, "b": 0.014, "c": 0.435}, "volume_above_measured_percent": 6.6}], "hybrid functionals": [{"method": "B3LYP", "program": "our DFT code", "caution": "Some of these results are doubtful; see the notes after them.", "values": {"volume": 46.51, "a": 9.64, "b": 4.368, "c": 13.256}, "minus_measured": {"volume": 14.16, "a": 0.943, "b": 0.147, "c": 2.682}, "volume_above_measured_percent": 43.8, "vCPU_hours": 1.6, "longest_run": "Our DFT code, B3LYP relaxation (12 atoms, 20 k-points, 11 steps): 4.0 min on 16 vCPUs (Intel Xeon)"}, {"method": "HSE06", "program": "our DFT code", "values": {"volume": 36.51, "a": 8.789, "b": 4.227, "c": 11.794}, "minus_measured": {"volume": 4.16, "a": 0.092, "b": 0.006, "c": 1.22}, "volume_above_measured_percent": 12.9, "vCPU_hours": 1.2, "longest_run": "Our DFT code, HSE06 relaxation (12 atoms, 20 k-points, 10 steps): 1.9 min on 16 vCPUs (AMD EPYC)"}, {"method": "HSE06", "program": "VASP 6.6.1", "values": {"volume": 35.23, "a": 9.013, "b": 4.238, "c": 11.068}, "minus_measured": {"volume": 2.88, "a": 0.316, "b": 0.017, "c": 0.494}, "volume_above_measured_percent": 8.9}, {"method": "HSE06+D3", "program": "our DFT code", "values": {"volume": 30.5, "a": 8.511, "b": 4.161, "c": 10.336}, "minus_measured": {"volume": -1.85, "a": -0.186, "b": -0.06, "c": -0.238}, "volume_above_measured_percent": -5.7, "vCPU_hours": 0.98, "longest_run": "Our DFT code, HSE06 single point with band energies (12 atoms, 32 k-points, bands at 6 k-points): 71 s on 16 vCPUs (AMD EPYC)"}, {"method": "HSEsol", "program": "our DFT code", "values": {"volume": 32.39, "a": 8.652, "b": 4.182, "c": 10.741}, "minus_measured": {"volume": 0.04, "a": -0.045, "b": -0.039, "c": 0.167}, "volume_above_measured_percent": 0.1, "vCPU_hours": 6.7, "longest_run": "Our DFT code, HSEsol relaxation (12 atoms, 20 k-points, 11 steps): 22 min on 16 vCPUs (Intel Xeon)"}, {"method": "PBE0", "program": "our DFT code", "values": {"volume": 36.25, "a": 8.802, "b": 4.227, "c": 11.69}, "minus_measured": {"volume": 3.9, "a": 0.105, "b": 0.006, "c": 1.116}, "volume_above_measured_percent": 12.0, "vCPU_hours": 1.2, "longest_run": "Our DFT code, PBE0 relaxation (12 atoms, 20 k-points, 9 steps): 2.9 min on 16 vCPUs (AMD EPYC)"}, {"method": "r²SCAN0", "program": "our DFT code", "values": {"volume": 34.66, "a": 8.924, "b": 4.238, "c": 10.998}, "minus_measured": {"volume": 2.31, "a": 0.227, "b": 0.017, "c": 0.424}, "volume_above_measured_percent": 7.2, "vCPU_hours": 1.2, "longest_run": "Our DFT code, r²SCAN0 relaxation (12 atoms, 20 k-points, 6 steps): 2.5 min on 16 vCPUs (Intel Xeon)"}, {"method": "r²SCANh", "program": "our DFT code", "values": {"volume": 34.92, "a": 8.941, "b": 4.249, "c": 11.029}, "minus_measured": {"volume": 2.57, "a": 0.244, "b": 0.028, "c": 0.455}, "volume_above_measured_percent": 7.9, "vCPU_hours": 0.66, "longest_run": "Our DFT code, r²SCANh relaxation (12 atoms, 20 k-points, 6 steps): 53 s on 16 vCPUs (AMD EPYC)"}]}, "notes_on_the_results": {"notes_on_several_methods": [{"methods": ["AM05", "BLYP", "PBE", "revPBE", "RPBE", "B3LYP", "HSE06 in our DFT code"], "note": "Its relaxation moved far from the starting structure, so its bonding may differ from the real crystal's."}, {"methods": ["BLYP", "revPBE", "RPBE", "B3LYP"], "note": "Its layers, chains or molecules are all but unbound in this functional, so its volume probably depends on where the relaxation stopped."}]}}